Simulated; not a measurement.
{"formula": "CoSi2", "space_group": "Fm-3m", "property": "formation and cohesive energy", "units": {"formation energy": "eV per atom", "cohesive energy": "eV per atom"}, "notes": ["A measured enthalpy of formation is usually for about 298 K, and from the elements in their standard states. It includes zero-point motion and the heat that the compound and its elements take up from 0 K, which a calculated formation energy leaves out.", "The measured volume is a single paper's, mostly at room temperature, and other papers' can differ from it by 1 or 2%.", "The starting structure is a measured one from the Crystallography Open Database, with 3 atoms in the primitive cell.", "A method without structure_from relaxed the crystal itself. Its time sums all of its runs on this crystal, with any search of magnetic orders. A method with structure_from starts from that ground state, whose runs its time leaves out, and so does one with relaxed_again_from, which then relaxes the crystal by its own method. Runs on elements and free atoms, which many crystals share, are mostly left out too. Machines differ, so like runs' times can differ severalfold. K-points are counted before symmetry."], "measured": [{"quantity": "enthalpy of formation", "value": -0.341, "conditions": "give or take 0.021, at 298 K, by Knudsen effusion mass spectrometry, taken here to be of the form with space group Fm-3m", "source": "Lexa et al., Chemistry of Materials, 1996"}, {"quantity": "cohesive energy", "value": 4.93, "conditions": "as an enthalpy, which we made from the first enthalpy of formation above and the elements' measured enthalpies of atomisation at 298 K", "source": "for the elements, McBride et al., NASA Glenn Coefficients for Calculating Thermodynamic Properties of Individual Species, 2002; Cox et al., CODATA Key Values for Thermodynamics, 1989", "remark": "Vibrations, and the free atoms' spin–orbit coupling, usually put such a value below the cohesive energy that is calculated without them, most of all with light or with heavy elements."}], "calculated": {"learned potentials": [{"method": "MACE-MPA-0 (a learned potential that was trained on PBE), at its own relaxed structure and not DFT's", "program": "UPET 0.3.1; MACE 0.3.16; ASE 3.30", "values": {"formation energy": -0.488}, "minus_measured": {"formation energy": -0.147}, "vCPU_hours": 0.25, "longest_run": "The learned potentials MACE-MPA-0, PET-MAD, PET-OMat and PET-OMATPES, relaxation in each (28 atoms): 50 s on 4 vCPUs (AMD EPYC)", "time_is_shared_with": ["PET-OMATPES", "PET-OMat"]}, {"method": "PET-OMat (a learned potential that was trained on PBE), at its own relaxed structure and not DFT's", "program": "UPET 0.3.1; MACE 0.3.16; ASE 3.30", "values": {"formation energy": -0.444}, "minus_measured": {"formation energy": -0.103}, "vCPU_hours": 0.25, "longest_run": "The learned potentials MACE-MPA-0, PET-MAD, PET-OMat and PET-OMATPES, relaxation in each (28 atoms): 50 s on 4 vCPUs (AMD EPYC)", "time_is_shared_with": ["PET-OMATPES", "MACE-MPA-0"]}, {"method": "PET-OMATPES (a learned potential that was trained on r²SCAN), at its own relaxed structure and not DFT's", "program": "UPET 0.3.1; MACE 0.3.16; ASE 3.30", "notes": ["In our tests against r²SCAN, PET-OMATPES's formation energies were typically 0.1 eV too low for each Co (with a scatter of 0.1)."], "values": {"formation energy": -0.411}, "minus_measured": {"formation energy": -0.07}, "vCPU_hours": 0.25, "longest_run": "The learned potentials MACE-MPA-0, PET-MAD, PET-OMat and PET-OMATPES, relaxation in each (28 atoms): 50 s on 4 vCPUs (AMD EPYC)", "time_is_shared_with": ["PET-OMat", "MACE-MPA-0"]}], "the local density approximation": [{"method": "LDA", "program": "our DFT code", "notes": ["Its PAW files were made for PBE, and in tests two programs' LDA formation energies typically differed by 0.01 eV per atom, and by 0.02 in oxides."], "values": {"formation energy": -0.619}, "minus_measured": {"formation energy": -0.278}, "volume_above_measured_percent": -5.0, "vCPU_hours": 0.017, "longest_run": "Our DFT code, LDA relaxation (3 atoms, 18×18×18 k-mesh, 4 steps): 5 s on 4 vCPUs (AMD EPYC)"}], "GGAs": [{"method": "AM05", "program": "VASP 6.6.1", "values": {"formation energy": -0.611}, "minus_measured": {"formation energy": -0.27}, "volume_above_measured_percent": -3.4}, {"method": "BLYP", "program": "our DFT code", "values": {"formation energy": -0.22}, "minus_measured": {"formation energy": 0.121}, "volume_above_measured_percent": 4.0, "vCPU_hours": 0.027, "longest_run": "Our DFT code, BLYP relaxation (3 atoms, 17×17×17 k-mesh, 4 steps): 14 s on 4 vCPUs (Intel Xeon)"}, {"method": "PBE", "program": "VASP 6.6.1", "values": {"formation energy": -0.466}, "minus_measured": {"formation energy": -0.125}, "volume_above_measured_percent": -0.3}, {"method": "PBE", "program": "our DFT code", "values": {"formation energy": -0.468}, "minus_measured": {"formation energy": -0.127}, "volume_above_measured_percent": -0.3, "vCPU_hours": 0.017, "longest_run": "Our DFT code, PBE relaxation (3 atoms, 5,488 k-points, 4 steps): 5 s on 4 vCPUs (AMD EPYC)"}, {"method": "PBEsol", "program": "our DFT code", "values": {"formation energy": -0.581}, "minus_measured": {"formation energy": -0.24}, "volume_above_measured_percent": -2.9, "vCPU_hours": 0.02, "longest_run": "Our DFT code, PBEsol relaxation (3 atoms, 1,024 k-points, 4 steps): 6 s on 4 vCPUs (Intel Xeon)"}, {"method": "PBEsol", "program": "VASP 6.6.1", "values": {"formation energy": -0.581}, "minus_measured": {"formation energy": -0.24}, "volume_above_measured_percent": -2.8}, {"method": "revPBE", "program": "our DFT code", "values": {"formation energy": -0.431}, "minus_measured": {"formation energy": -0.09}, "volume_above_measured_percent": 0.9, "vCPU_hours": 0.016, "longest_run": "Our DFT code, revPBE relaxation (3 atoms, 5,488 k-points, 4 steps): 5 s on 4 vCPUs (AMD EPYC)"}, {"method": "RPBE", "program": "our DFT code", "values": {"formation energy": -0.416}, "minus_measured": {"formation energy": -0.075}, "volume_above_measured_percent": 1.4, "vCPU_hours": 0.018, "longest_run": "Our DFT code, RPBE relaxation (3 atoms, 5,488 k-points, 4 steps): 5 s on 4 vCPUs (AMD EPYC)"}], "GGAs with dispersion forces": [{"method": "BEEF-vdW", "program": "VASP 6.6.1", "values": {"formation energy": -0.388}, "minus_measured": {"formation energy": -0.047}, "volume_above_measured_percent": -0.2}, {"method": "optB86b-vdW", "program": "VASP 6.6.1", "values": {"formation energy": -0.459}, "minus_measured": {"formation energy": -0.118}, "volume_above_measured_percent": -1.1}, {"method": "optB88-vdW", "program": "VASP 6.6.1", "values": {"formation energy": -0.367}, "minus_measured": {"formation energy": -0.026}, "volume_above_measured_percent": 0.4}, {"method": "PBE+D3", "program": "our DFT code", "values": {"formation energy": -0.567}, "minus_measured": {"formation energy": -0.226}, "volume_above_measured_percent": -3.4, "vCPU_hours": 0.021, "longest_run": "Our DFT code, PBE+D3 relaxation (3 atoms, 1,024 k-points, 5 steps): 7 s on 4 vCPUs (Intel Xeon)"}, {"method": "rev-vdW-DF2", "program": "VASP 6.6.1", "values": {"formation energy": -0.46}, "minus_measured": {"formation energy": -0.119}, "volume_above_measured_percent": -1.0}, {"method": "revPBE+D3", "program": "our DFT code", "values": {"formation energy": -0.631}, "minus_measured": {"formation energy": -0.29}, "volume_above_measured_percent": -5.1, "vCPU_hours": 0.034, "longest_run": "Our DFT code, revPBE+D3 relaxation (3 atoms, 18×18×18 k-mesh, 4 steps): 16 s on 4 vCPUs (Intel Xeon)"}, {"method": "rVV10", "program": "VASP 6.6.1", "values": {"formation energy": -0.342}, "minus_measured": {"formation energy": -0.001}, "volume_above_measured_percent": 1.4}, {"method": "vdW-DF-cx", "program": "VASP 6.6.1", "values": {"formation energy": -0.514}, "minus_measured": {"formation energy": -0.173}, "volume_above_measured_percent": -2.0}, {"method": "vdW-DF2", "program": "VASP 6.6.1", "values": {"formation energy": -0.116}, "minus_measured": {"formation energy": 0.225}, "volume_above_measured_percent": 6.2}, {"method": "vdW-DF3-opt2", "program": "VASP 6.6.1", "values": {"formation energy": -0.471}, "minus_measured": {"formation energy": -0.13}, "volume_above_measured_percent": -1.3}, {"method": "BEEF-vdW, with its ensemble's spread", "program": "VASP 6.6.1", "relaxed_again_from": "r²SCAN", "uncertainty_of_the_calculation": {"formation energy": 0.15}, "values": {"formation energy": -0.388}, "minus_measured": {"formation energy": -0.047}}], "meta-GGAs": [{"method": "LAK", "program": "VASP 6.6.1", "values": {"formation energy": -0.132}, "minus_measured": {"formation energy": 0.209}, "volume_above_measured_percent": -0.8}, {"method": "MS2", "program": "VASP 6.6.1", "values": {"formation energy": -0.229}, "minus_measured": {"formation energy": 0.112}, "volume_above_measured_percent": -2.5, "notes_on_the_results": {"notes": ["Its formation energy is from ferromagnetic fcc Co (space group Fm-3m, not its usual form) and Si (space group Fd-3m)."]}}, {"method": "OFR2", "program": "VASP 6.6.1", "notes": ["In our tests this functional took one or more elements, which it isn't run on, to energies that seem too low by over 0.1 eV per atom. A compound could do the same."], "values": {"formation energy": -0.467}, "minus_measured": {"formation energy": -0.126}, "volume_above_measured_percent": -2.8}, {"method": "revTPSS", "program": "VASP 6.6.1", "notes": ["In our tests this functional took one or more elements, which it isn't run on, to energies that seem too low by over 0.1 eV per atom. A compound could do the same."], "values": {"formation energy": -0.545}, "minus_measured": {"formation energy": -0.204}, "volume_above_measured_percent": -3.4}, {"method": "r²SCAN", "program": "our DFT code", "values": {"formation energy": -0.401, "cohesive energy": 5.09}, "minus_measured": {"formation energy": -0.06, "cohesive energy": 0.16}, "volume_above_measured_percent": -2.8, "vCPU_hours": 0.048, "longest_run": "Our DFT code, r²SCAN relaxation (3 atoms, 1,024 k-points, 4 steps): 13 s on 4 vCPUs (Intel Xeon)", "notes_on_the_results": {"notes": ["Its formation energy is from ferromagnetic fcc Co (space group Fm-3m, lower in r²SCAN than its usual form) and Si (space group Fd-3m)."]}}, {"method": "r²SCAN", "program": "VASP 6.6.1", "values": {"formation energy": -0.397, "cohesive energy": 5.08}, "minus_measured": {"formation energy": -0.056, "cohesive energy": 0.15}, "volume_above_measured_percent": -2.9, "notes_on_the_results": {"notes": ["Its formation energy is from ferromagnetic fcc Co (space group Fm-3m, lower in r²SCAN than its usual form) and Si (space group Fd-3m)."]}}, {"method": "r²SCAN", "program": "ABINIT 10.8.3", "values": {"formation energy": -0.395}, "minus_measured": {"formation energy": -0.054}, "volume_above_measured_percent": -2.6, "notes_on_the_results": {"notes": ["Its formation energy is from ferromagnetic fcc Co (space group Fm-3m, lower in r²SCAN than its usual form) and Si (space group Fd-3m)."]}}, {"method": "r²SCAN+D3", "program": "our DFT code", "values": {"formation energy": -0.451}, "minus_measured": {"formation energy": -0.11}, "volume_above_measured_percent": -4.1, "vCPU_hours": 0.053, "longest_run": "Our DFT code, r²SCAN+D3 relaxation (3 atoms, 18×18×18 k-mesh, 4 steps): 21 s on 4 vCPUs (Intel Xeon)"}, {"method": "r²SCAN+D4", "program": "our DFT code", "values": {"formation energy": -0.438}, "minus_measured": {"formation energy": -0.097}, "volume_above_measured_percent": -3.7, "vCPU_hours": 0.029, "longest_run": "Our DFT code, r²SCAN+D4 relaxation (3 atoms, 18×18×18 k-mesh, 3 steps): 7 s on 4 vCPUs (AMD EPYC)"}, {"method": "r²SCAN+rVV10", "program": "our DFT code", "values": {"formation energy": -0.417, "cohesive energy": 5.29}, "minus_measured": {"formation energy": -0.076, "cohesive energy": 0.36}, "volume_above_measured_percent": -3.2, "vCPU_hours": 0.041, "longest_run": "Our DFT code, r²SCAN+rVV10 relaxation (3 atoms, 18×18×18 k-mesh, 4 steps): 10 s on 4 vCPUs (AMD EPYC)", "notes_on_the_results": {"notes": ["Its formation energy is from ferromagnetic fcc Co (space group Fm-3m, lower in r²SCAN+rVV10 than its usual form) and Si (space group Fd-3m)."]}}, {"method": "r²SCAN-L", "program": "VASP 6.6.1", "notes": ["In our tests this functional took one or more elements, which it isn't run on, to energies that seem too low by over 0.1 eV per atom. A compound could do the same."], "values": {"formation energy": -0.34}, "minus_measured": {"formation energy": 0.001}, "volume_above_measured_percent": -1.7, "notes_on_the_results": {"notes": ["Its formation energy is from ferromagnetic fcc Co (space group Fm-3m, not its usual form) and Si (space group Fd-3m)."]}}], "hybrid functionals": [{"method": "B3LYP", "program": "our DFT code", "values": {"formation energy": -0.103}, "minus_measured": {"formation energy": 0.238}, "volume_above_measured_percent": -0.5, "vCPU_hours": 0.51, "longest_run": "Our DFT code, B3LYP single point (3 atoms, 8×8×8 k-mesh, spin-polarised): 53 s on 16 vCPUs (AMD EPYC)"}, {"method": "HSE06", "program": "our DFT code", "values": {"formation energy": -0.276}, "minus_measured": {"formation energy": 0.065}, "volume_above_measured_percent": -3.8, "vCPU_hours": 0.4, "longest_run": "Our DFT code, HSE06 single point (3 atoms, 8×8×8 k-mesh, spin-polarised): 29 s on 16 vCPUs (Intel Xeon)"}, {"method": "HSE06+D3", "program": "our DFT code", "values": {"formation energy": -0.411}, "minus_measured": {"formation energy": -0.07}, "volume_above_measured_percent": -7.1, "vCPU_hours": 0.41, "longest_run": "Our DFT code, HSE06+D3 single point (3 atoms, 8×8×8 k-mesh, spin-polarised): 36 s on 16 vCPUs (AMD EPYC)"}, {"method": "HSEsol", "program": "our DFT code", "values": {"formation energy": -0.379}, "minus_measured": {"formation energy": -0.038}, "volume_above_measured_percent": -5.4, "vCPU_hours": 0.46, "longest_run": "Our DFT code, HSEsol single point (3 atoms, 8×8×8 k-mesh): 31 s on 16 vCPUs (Intel Xeon)"}, {"method": "PBE0", "program": "our DFT code", "values": {"formation energy": -0.269}, "minus_measured": {"formation energy": 0.072}, "volume_above_measured_percent": -3.9, "vCPU_hours": 0.46, "longest_run": "Our DFT code, PBE0 relaxation (3 atoms, 8×8×8 k-mesh, 4 steps): 33 s on 16 vCPUs (AMD EPYC)"}, {"method": "r²SCAN0", "program": "our DFT code", "values": {"formation energy": -0.183}, "minus_measured": {"formation energy": 0.158}, "volume_above_measured_percent": -5.4, "vCPU_hours": 0.96, "longest_run": "Our DFT code, r²SCAN0 relaxation (3 atoms, 8×8×8 k-mesh, 5 steps): 2.2 min on 16 vCPUs (Intel Xeon)", "notes_on_the_results": {"notes": ["Its formation energy is from hcp Co (space group P6_3/mmc, antiferromagnetic in the lowest state that our search found in r²SCAN0, unlike the real metal) and Si (space group Fd-3m)."]}}, {"method": "r²SCANh", "program": "our DFT code", "values": {"formation energy": -0.33}, "minus_measured": {"formation energy": 0.011}, "volume_above_measured_percent": -3.9, "vCPU_hours": 0.5, "longest_run": "Our DFT code, r²SCANh single point (3 atoms, 8×8×8 k-mesh, spin-polarised): 41 s on 16 vCPUs (AMD EPYC)"}], "the RPA": [{"method": "RPA", "program": "VASP 6.6.1", "structure_from": "r²SCAN", "qualified_as": {"formation energy": "from ferromagnetic hcp Co"}, "uncertainty_of_the_calculation": {"formation energy": 0.04, "cohesive energy": 0.21}, "notes": ["The RPA's orbitals, r²SCAN's and not PBEsol's, were chosen here partly because they matched measured energies and volumes slightly better, in tests that may have included this crystal."], "values": {"formation energy": -0.32, "cohesive energy": 4.7}, "minus_measured": {"formation energy": 0.02, "cohesive energy": -0.23}}]}, "without_a_value": [{"methods": ["PBE+U in our DFT code"], "why": "Our set-up doesn't run it: PBE+U's Hubbard U and elements' energies were fitted to oxides, and don't hold in an alloy."}, {"methods": ["SCAN in VASP"], "why": "Our set-up doesn't run it."}, {"methods": ["AFQMC on cohesion, on r²SCAN in our DFT code"], "why": "Our set-up doesn't run it: As it's set up here, AFQMC walks closed shells at one k-point, so it takes only an insulator without moments, and this crystal isn't one."}, {"methods": ["diffusion Monte Carlo on cohesion, on r²SCAN in our DFT code"], "why": "Our set-up doesn't run it: As it's set up here, diffusion Monte Carlo takes only an insulator without moments, and this crystal isn't one."}]}